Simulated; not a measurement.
{"formula": "Cs2Cd3Te4", "space_group": "Ibam", "property": "cell", "units": {"volume": "Å³ per atom", "a": "Å", "b": "Å", "c": "Å"}, "notes": ["The measured volume is a single paper's, mostly at room temperature, and other papers' can differ from it by 1 or 2%.", "A calculated cell leaves out zero-point and thermal expansion, unless its method names them.", "The starting structure is a measured one from the Crystallography Open Database, with 18 atoms in the primitive cell.", "A method without structure_from relaxed the crystal itself. Its time sums all of its runs on this crystal, with any search of magnetic orders. A method with structure_from starts from that ground state, whose runs its time leaves out, and so does one with relaxed_again_from, which then relaxes the crystal by its own method. Runs on elements and free atoms, which many crystals share, are mostly left out too. Machines differ, so like runs' times can differ severalfold. K-points are counted before symmetry."], "measured": [{"quantity": "volume", "value": 37.08, "conditions": "at an unlisted temperature", "source": "Narducci and Ibers, Journal of Alloys and Compounds 306, 170, 2000; COD 1521662"}, {"quantity": "a", "value": 6.667, "conditions": "at an unlisted temperature", "source": "Narducci and Ibers, Journal of Alloys and Compounds 306, 170, 2000; COD 1521662"}, {"quantity": "b", "value": 13.01, "conditions": "at an unlisted temperature", "source": "Narducci and Ibers, Journal of Alloys and Compounds 306, 170, 2000; COD 1521662"}, {"quantity": "c", "value": 15.39, "conditions": "at an unlisted temperature", "source": "Narducci and Ibers, Journal of Alloys and Compounds 306, 170, 2000; COD 1521662"}], "calculated": {"the local density approximation": [{"method": "LDA", "program": "our DFT code", "values": {"volume": 35.33, "a": 6.57, "b": 12.909, "c": 14.993}, "minus_measured": {"volume": -1.75, "a": -0.097, "b": -0.101, "c": -0.397}, "volume_above_measured_percent": -4.7, "vCPU_hours": 0.29, "longest_run": "Our DFT code, LDA single point (18 atoms, 24 k-points, spin-polarised): 85 s on 4 vCPUs (Intel Xeon)"}], "GGAs": [{"method": "AM05", "program": "VASP 6.6.1", "values": {"volume": 38.92, "a": 6.773, "b": 13.268, "c": 15.592}, "minus_measured": {"volume": 1.84, "a": 0.106, "b": 0.258, "c": 0.202}, "volume_above_measured_percent": 5.0}, {"method": "BLYP", "program": "our DFT code", "values": {"volume": 44.7, "a": 7.154, "b": 13.758, "c": 16.349}, "minus_measured": {"volume": 7.62, "a": 0.487, "b": 0.748, "c": 0.959}, "volume_above_measured_percent": 20.5, "vCPU_hours": 0.24, "longest_run": "Our DFT code, BLYP relaxation (18 atoms, 24 k-points, 7 steps): 39 s on 4 vCPUs (AMD EPYC)"}, {"method": "PBE", "program": "VASP 6.6.1", "values": {"volume": 40.65, "a": 6.893, "b": 13.428, "c": 15.811}, "minus_measured": {"volume": 3.57, "a": 0.226, "b": 0.418, "c": 0.421}, "volume_above_measured_percent": 9.6}, {"method": "PBE", "program": "our DFT code", "values": {"volume": 40.67, "a": 6.899, "b": 13.423, "c": 15.808}, "minus_measured": {"volume": 3.59, "a": 0.232, "b": 0.413, "c": 0.418}, "volume_above_measured_percent": 9.7, "vCPU_hours": 0.37, "longest_run": "Our DFT code, PBE single point (18 atoms, 24 k-points, spin-polarised): 97 s on 4 vCPUs (Intel Xeon)"}, {"method": "PBEsol", "program": "our DFT code", "values": {"volume": 37.31, "a": 6.699, "b": 13.112, "c": 15.293}, "minus_measured": {"volume": 0.23, "a": 0.032, "b": 0.102, "c": -0.097}, "volume_above_measured_percent": 0.6, "vCPU_hours": 0.31, "longest_run": "Our DFT code, PBEsol single point (18 atoms, 24 k-points, spin-polarised): 98 s on 4 vCPUs (Intel Xeon)"}, {"method": "PBEsol", "program": "VASP 6.6.1", "values": {"volume": 37.31, "a": 6.691, "b": 13.129, "c": 15.29}, "minus_measured": {"volume": 0.23, "a": 0.024, "b": 0.119, "c": -0.1}, "volume_above_measured_percent": 0.6}, {"method": "revPBE", "program": "our DFT code", "values": {"volume": 43.4, "a": 7.047, "b": 13.65, "c": 16.245}, "minus_measured": {"volume": 6.32, "a": 0.38, "b": 0.64, "c": 0.855}, "volume_above_measured_percent": 17.1, "vCPU_hours": 0.26, "longest_run": "Our DFT code, revPBE relaxation (18 atoms, 24 k-points, 7 steps): 56 s on 4 vCPUs (Intel Xeon)"}, {"method": "RPBE", "program": "our DFT code", "values": {"volume": 44.24, "a": 7.089, "b": 13.719, "c": 16.375}, "minus_measured": {"volume": 7.16, "a": 0.422, "b": 0.709, "c": 0.985}, "volume_above_measured_percent": 19.3, "vCPU_hours": 0.27, "longest_run": "Our DFT code, RPBE single point with band energies (18 atoms, 24 k-points, bands at 16 k-points): 66 s on 4 vCPUs (Intel Xeon)"}], "GGAs with dispersion forces": [{"method": "BEEF-vdW", "program": "VASP 6.6.1", "values": {"volume": 41.74, "a": 6.952, "b": 13.527, "c": 15.979}, "minus_measured": {"volume": 4.66, "a": 0.285, "b": 0.517, "c": 0.589}, "volume_above_measured_percent": 12.6}, {"method": "optB86b-vdW", "program": "VASP 6.6.1", "values": {"volume": 37.89, "a": 6.723, "b": 13.17, "c": 15.406}, "minus_measured": {"volume": 0.81, "a": 0.056, "b": 0.16, "c": 0.016}, "volume_above_measured_percent": 2.2}, {"method": "optB88-vdW", "program": "VASP 6.6.1", "values": {"volume": 38.67, "a": 6.78, "b": 13.243, "c": 15.504}, "minus_measured": {"volume": 1.59, "a": 0.113, "b": 0.233, "c": 0.114}, "volume_above_measured_percent": 4.3}, {"method": "PBE+D3", "program": "our DFT code", "values": {"volume": 37.77, "a": 6.728, "b": 13.107, "c": 15.419}, "minus_measured": {"volume": 0.69, "a": 0.061, "b": 0.097, "c": 0.029}, "volume_above_measured_percent": 1.9, "vCPU_hours": 0.31, "longest_run": "Our DFT code, PBE+D3 single point (18 atoms, 24 k-points, spin-polarised): 97 s on 4 vCPUs (Intel Xeon)"}, {"method": "rev-vdW-DF2", "program": "VASP 6.6.1", "values": {"volume": 38.17, "a": 6.744, "b": 13.199, "c": 15.436}, "minus_measured": {"volume": 1.09, "a": 0.077, "b": 0.189, "c": 0.046}, "volume_above_measured_percent": 2.9}, {"method": "revPBE+D3", "program": "our DFT code", "values": {"volume": 37.65, "a": 6.712, "b": 13.008, "c": 15.523}, "minus_measured": {"volume": 0.57, "a": 0.045, "b": -0.002, "c": 0.133}, "volume_above_measured_percent": 1.5, "vCPU_hours": 0.24, "longest_run": "Our DFT code, revPBE+D3 relaxation (18 atoms, 24 k-points, 6 steps): 48 s on 4 vCPUs (Intel Xeon)"}, {"method": "rVV10", "program": "VASP 6.6.1", "values": {"volume": 39.12, "a": 6.817, "b": 13.313, "c": 15.517}, "minus_measured": {"volume": 2.04, "a": 0.15, "b": 0.303, "c": 0.127}, "volume_above_measured_percent": 5.5}, {"method": "vdW-DF-cx", "program": "VASP 6.6.1", "values": {"volume": 37.31, "a": 6.685, "b": 13.116, "c": 15.319}, "minus_measured": {"volume": 0.23, "a": 0.018, "b": 0.106, "c": -0.071}, "volume_above_measured_percent": 0.6}, {"method": "vdW-DF2", "program": "VASP 6.6.1", "values": {"volume": 43.08, "a": 7.074, "b": 13.649, "c": 16.065}, "minus_measured": {"volume": 6.0, "a": 0.407, "b": 0.639, "c": 0.675}, "volume_above_measured_percent": 16.2}, {"method": "vdW-DF3-opt2", "program": "VASP 6.6.1", "values": {"volume": 37.74, "a": 6.717, "b": 13.16, "c": 15.369}, "minus_measured": {"volume": 0.66, "a": 0.05, "b": 0.15, "c": -0.021}, "volume_above_measured_percent": 1.8}], "meta-GGAs": [{"method": "LAK", "program": "VASP 6.6.1", "values": {"volume": 41.2, "a": 6.914, "b": 13.45, "c": 15.949}, "minus_measured": {"volume": 4.12, "a": 0.247, "b": 0.44, "c": 0.559}, "volume_above_measured_percent": 11.1}, {"method": "MS2", "program": "VASP 6.6.1", "values": {"volume": 38.52, "a": 6.714, "b": 13.209, "c": 15.636}, "minus_measured": {"volume": 1.44, "a": 0.047, "b": 0.199, "c": 0.246}, "volume_above_measured_percent": 3.9}, {"method": "revTPSS", "program": "VASP 6.6.1", "values": {"volume": 38.81, "a": 6.73, "b": 13.251, "c": 15.667}, "minus_measured": {"volume": 1.73, "a": 0.063, "b": 0.241, "c": 0.277}, "volume_above_measured_percent": 4.7}, {"method": "r²SCAN", "program": "our DFT code", "values": {"volume": 39.45, "a": 6.808, "b": 13.27, "c": 15.718}, "minus_measured": {"volume": 2.37, "a": 0.141, "b": 0.26, "c": 0.328}, "volume_above_measured_percent": 6.4, "vCPU_hours": 0.41, "longest_run": "Our DFT code, r²SCAN single point (18 atoms, 24 k-points, spin-polarised): 1.8 min on 4 vCPUs (Intel Xeon)"}, {"method": "r²SCAN", "program": "VASP 6.6.1", "values": {"volume": 39.42, "a": 6.801, "b": 13.27, "c": 15.725}, "minus_measured": {"volume": 2.34, "a": 0.134, "b": 0.26, "c": 0.335}, "volume_above_measured_percent": 6.3}, {"method": "r²SCAN", "program": "ABINIT 10.8.3", "values": {"volume": 39.56, "a": 6.81, "b": 13.285, "c": 15.742}, "minus_measured": {"volume": 2.48, "a": 0.143, "b": 0.275, "c": 0.352}, "volume_above_measured_percent": 6.7}, {"method": "r²SCAN+D3", "program": "our DFT code", "values": {"volume": 38.17, "a": 6.729, "b": 13.132, "c": 15.548}, "minus_measured": {"volume": 1.09, "a": 0.062, "b": 0.122, "c": 0.158}, "volume_above_measured_percent": 2.9, "vCPU_hours": 0.43, "longest_run": "Our DFT code, r²SCAN+D3 single point (18 atoms, 24 k-points, spin-polarised): 1.9 min on 4 vCPUs (Intel Xeon)"}, {"method": "r²SCAN+D4", "program": "our DFT code", "values": {"volume": 38.63, "a": 6.757, "b": 13.181, "c": 15.616}, "minus_measured": {"volume": 1.55, "a": 0.09, "b": 0.171, "c": 0.226}, "volume_above_measured_percent": 4.2, "vCPU_hours": 0.31, "longest_run": "Our DFT code, r²SCAN+D4 single point (18 atoms, 24 k-points, spin-polarised): 1.8 min on 4 vCPUs (Intel Xeon)"}, {"method": "r²SCAN+rVV10", "program": "our DFT code", "values": {"volume": 37.93, "a": 6.716, "b": 13.124, "c": 15.493}, "minus_measured": {"volume": 0.85, "a": 0.049, "b": 0.114, "c": 0.103}, "volume_above_measured_percent": 2.3, "vCPU_hours": 0.25, "longest_run": "Our DFT code, r²SCAN+rVV10 relaxation (18 atoms, 24 k-points, 5 steps): 52 s on 4 vCPUs (Intel Xeon 6975P-C)"}, {"method": "r²SCAN-L", "program": "VASP 6.6.1", "values": {"volume": 39.09, "a": 6.79, "b": 13.233, "c": 15.66}, "minus_measured": {"volume": 2.01, "a": 0.123, "b": 0.223, "c": 0.27}, "volume_above_measured_percent": 5.4}, {"method": "SCAN", "program": "VASP 6.6.1", "values": {"volume": 38.82, "a": 6.747, "b": 13.235, "c": 15.649}, "minus_measured": {"volume": 1.74, "a": 0.08, "b": 0.225, "c": 0.259}, "volume_above_measured_percent": 4.7}], "hybrid functionals": [{"method": "B3LYP", "program": "our DFT code", "values": {"volume": 42.97, "a": 7.05, "b": 13.581, "c": 16.157}, "minus_measured": {"volume": 5.89, "a": 0.383, "b": 0.571, "c": 0.767}, "volume_above_measured_percent": 15.9, "vCPU_hours": 2.1, "longest_run": "Our DFT code, B3LYP relaxation (18 atoms, 16 k-points, 7 steps): 2.5 min on 32 vCPUs (AMD EPYC)"}, {"method": "HSE06", "program": "our DFT code", "values": {"volume": 39.93, "a": 6.858, "b": 13.322, "c": 15.733}, "minus_measured": {"volume": 2.85, "a": 0.191, "b": 0.312, "c": 0.343}, "volume_above_measured_percent": 7.7, "vCPU_hours": 2.5, "longest_run": "Our DFT code, HSE06 relaxation (18 atoms, 16 k-points, 5 steps): 2.5 min on 32 vCPUs (Intel Xeon)"}, {"method": "HSE06", "program": "VASP 6.6.1", "values": {"volume": 39.69, "a": 6.858, "b": 13.188, "c": 15.8}, "minus_measured": {"volume": 2.61, "a": 0.191, "b": 0.178, "c": 0.41}, "volume_above_measured_percent": 7.0}, {"method": "HSE06+D3", "program": "our DFT code", "values": {"volume": 36.16, "a": 6.628, "b": 12.918, "c": 15.203}, "minus_measured": {"volume": -0.92, "a": -0.039, "b": -0.092, "c": -0.187}, "volume_above_measured_percent": -2.5, "vCPU_hours": 2.1, "longest_run": "Our DFT code, HSE06+D3 relaxation (18 atoms, 16 k-points, 5 steps): 2.0 min on 32 vCPUs (Intel Xeon)"}, {"method": "HSEsol", "program": "our DFT code", "values": {"volume": 37.62, "a": 6.724, "b": 13.109, "c": 15.363}, "minus_measured": {"volume": 0.54, "a": 0.057, "b": 0.099, "c": -0.027}, "volume_above_measured_percent": 1.5, "vCPU_hours": 7.6, "longest_run": "Our DFT code, HSEsol relaxation (18 atoms, 16 k-points, 6 steps): 11 min on 32 vCPUs (AMD EPYC)"}, {"method": "PBE0", "program": "our DFT code", "values": {"volume": 39.77, "a": 6.851, "b": 13.295, "c": 15.717}, "minus_measured": {"volume": 2.69, "a": 0.184, "b": 0.285, "c": 0.327}, "volume_above_measured_percent": 7.2, "vCPU_hours": 2.0, "longest_run": "Our DFT code, PBE0 relaxation (18 atoms, 16 k-points, 4 steps): 2.1 min on 32 vCPUs (AMD EPYC)"}, {"method": "r²SCAN0", "program": "our DFT code", "values": {"volume": 39.16, "a": 6.802, "b": 13.221, "c": 15.676}, "minus_measured": {"volume": 2.08, "a": 0.135, "b": 0.211, "c": 0.286}, "volume_above_measured_percent": 5.6, "vCPU_hours": 4.0, "longest_run": "Our DFT code, r²SCAN0 relaxation (18 atoms, 16 k-points, 4 steps): 5.6 min on 32 vCPUs (Intel Xeon)"}, {"method": "r²SCANh", "program": "our DFT code", "values": {"volume": 39.36, "a": 6.813, "b": 13.266, "c": 15.678}, "minus_measured": {"volume": 2.28, "a": 0.146, "b": 0.256, "c": 0.288}, "volume_above_measured_percent": 6.2, "vCPU_hours": 2.8, "longest_run": "Our DFT code, r²SCANh relaxation (18 atoms, 16 k-points, 4 steps): 3.9 min on 32 vCPUs (Intel Xeon)"}]}, "without_a_value": [{"methods": ["OFR2 in VASP"], "why": "Our set-up doesn't run it."}]}